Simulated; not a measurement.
{"formula": "Mn4Nb2O9", "space_group": "P-3c1", "property": "cell", "units": {"volume": "Å³ per atom", "a": "Å", "c": "Å"}, "notes": ["The measured volume is a single paper's, mostly at room temperature, and other papers' can differ from it by 1 or 2%.", "A calculated cell leaves out zero-point and thermal expansion, unless its method names them.", "The starting structure is a measured one from the Crystallography Open Database, with 30 atoms in the primitive cell.", "The ground states with a U are in r²SCAN+U (U = 1.7 eV on Mn) and PBE+U (U = 3.9 eV on Mn).", "Each ground state has the lowest of a few collinear magnetic orders, which needn't be the real crystal's.", "A method without structure_from relaxed the crystal itself. Its time sums all of its runs on this crystal, with any search of magnetic orders. A method with structure_from starts from that ground state, whose runs its time leaves out, and so does one with relaxed_again_from, which then relaxes the crystal by its own method. Runs on elements and free atoms, which many crystals share, are mostly left out too. Machines differ, so like runs' times can differ severalfold. K-points are counted before symmetry."], "caution": "Some of these results are doubtful; see the notes after them.", "measured": [{"quantity": "volume", "value": 11.73, "conditions": "at an unlisted temperature", "source": "Rohweder and Müller-Buschbaum, Journal of the Less Common Metals, 1988; COD 2002395"}, {"quantity": "a", "value": 5.329, "conditions": "at an unlisted temperature", "source": "Rohweder and Müller-Buschbaum, Journal of the Less Common Metals, 1988; COD 2002395"}, {"quantity": "c", "value": 14.315, "conditions": "at an unlisted temperature", "source": "Rohweder and Müller-Buschbaum, Journal of the Less Common Metals, 1988; COD 2002395"}], "calculated": {"the local density approximation": [{"method": "LDA", "program": "dft", "values": {"volume": 10.68, "a": 5.117, "c": 14.129}, "minus_measured": {"volume": -1.05, "a": -0.212, "c": -0.186}, "volume_above_measured_percent": -9.0, "magnetic_order": "antiferromagnetic", "vCPU_hours": 2.2, "longest_run": "LDA single point (30 atoms, 50 k-points, spin-polarised, light settings): 38 s on 4 vCPUs (Intel Xeon)"}], "GGAs": [{"method": "BLYP", "program": "dft", "values": {"volume": 12.09, "a": 5.347, "c": 14.648}, "minus_measured": {"volume": 0.36, "a": 0.018, "c": 0.333}, "volume_above_measured_percent": 3.0, "magnetic_order": "antiferromagnetic", "vCPU_hours": 2.4, "longest_run": "BLYP single point with band energies (30 atoms, 144 k-points, bands at 12 k-points, spin-polarised): 46 s on 16 vCPUs (Intel Xeon)"}, {"method": "PBE", "program": "dft", "values": {"volume": 11.69, "a": 5.294, "c": 14.45}, "minus_measured": {"volume": -0.04, "a": -0.035, "c": 0.135}, "volume_above_measured_percent": -0.4, "magnetic_order": "antiferromagnetic", "vCPU_hours": 2.4, "longest_run": "PBE single point (60 atoms, 36 k-points, spin-polarised, light settings): 45 s on 16 vCPUs (AMD EPYC)"}, {"method": "PBEsol", "program": "dft", "values": {"volume": 11.16, "a": 5.21, "c": 14.248}, "minus_measured": {"volume": -0.57, "a": -0.119, "c": -0.067}, "volume_above_measured_percent": -4.9, "magnetic_order": "antiferromagnetic", "vCPU_hours": 2.1, "longest_run": "PBEsol single point (30 atoms, 50 k-points, spin-polarised, light settings): 35 s on 4 vCPUs (Intel Xeon)"}, {"method": "revPBE", "program": "dft", "values": {"volume": 12.01, "a": 5.343, "c": 14.567}, "minus_measured": {"volume": 0.28, "a": 0.014, "c": 0.252}, "volume_above_measured_percent": 2.3, "magnetic_order": "antiferromagnetic", "vCPU_hours": 2.5, "longest_run": "revPBE single point (60 atoms, 36 k-points, spin-polarised, light settings): 50 s on 16 vCPUs (Intel Xeon)"}, {"method": "RPBE", "program": "dft", "values": {"volume": 12.12, "a": 5.36, "c": 14.611}, "minus_measured": {"volume": 0.39, "a": 0.031, "c": 0.296}, "volume_above_measured_percent": 3.3, "magnetic_order": "antiferromagnetic", "vCPU_hours": 1.9, "longest_run": "RPBE single point (30 atoms, 36 k-points, spin-polarised, light settings): 33 s on 4 vCPUs (Intel Xeon)"}], "GGAs with dispersion forces": [{"method": "PBE+D3", "program": "dft", "caution": "Some of these results are doubtful; see the notes after them.", "values": {"volume": 11.58, "a": 5.293, "c": 14.319}, "minus_measured": {"volume": -0.15, "a": -0.036, "c": 0.004}, "volume_above_measured_percent": -1.3, "magnetic_order": "antiferromagnetic", "vCPU_hours": 2.3, "longest_run": "PBE+D3 single point with band energies (30 atoms, 144 k-points, bands at 11 k-points, spin-polarised): 38 s on 16 vCPUs (AMD EPYC)"}, {"method": "revPBE+D3", "program": "dft", "caution": "Some of these results are doubtful; see the notes after them.", "values": {"volume": 11.57, "a": 5.299, "c": 14.276}, "minus_measured": {"volume": -0.16, "a": -0.03, "c": -0.039}, "volume_above_measured_percent": -1.4, "magnetic_order": "antiferromagnetic", "vCPU_hours": 2.7, "longest_run": "revPBE+D3 single point with band energies (30 atoms, 144 k-points, bands at 48 k-points, spin-polarised): 98 s on 16 vCPUs (AMD EPYC)"}], "meta-GGAs": [{"method": "r²SCAN", "program": "dft", "values": {"volume": 11.53, "a": 5.286, "c": 14.292}, "minus_measured": {"volume": -0.2, "a": -0.043, "c": -0.023}, "volume_above_measured_percent": -1.8, "magnetic_order": "antiferromagnetic", "vCPU_hours": 2.7, "longest_run": "r²SCAN single point with band energies (30 atoms, 144 k-points, bands at 48 k-points, spin-polarised): 88 s on 16 vCPUs (AMD EPYC)"}, {"method": "r²SCAN+D3", "program": "dft", "caution": "Some of these results are doubtful; see the notes after them.", "values": {"volume": 11.56, "a": 5.307, "c": 14.226}, "minus_measured": {"volume": -0.17, "a": -0.022, "c": -0.089}, "volume_above_measured_percent": -1.5, "magnetic_order": "antiferromagnetic", "vCPU_hours": 2.4, "longest_run": "r²SCAN+D3 single point with band energies (30 atoms, 144 k-points, bands at 48 k-points, spin-polarised): 47 s on 16 vCPUs (AMD EPYC)"}, {"method": "r²SCAN+D4", "program": "dft", "values": {"volume": 11.44, "a": 5.275, "c": 14.246}, "minus_measured": {"volume": -0.29, "a": -0.054, "c": -0.069}, "volume_above_measured_percent": -2.5, "magnetic_order": "antiferromagnetic", "vCPU_hours": 2.7, "longest_run": "r²SCAN+D4 relaxation (30 atoms, 36 k-points, spin-polarised, 6 steps): 44 s on 16 vCPUs (AMD EPYC)"}, {"method": "r²SCAN+rVV10", "program": "dft", "values": {"volume": 11.41, "a": 5.271, "c": 14.228}, "minus_measured": {"volume": -0.32, "a": -0.058, "c": -0.087}, "volume_above_measured_percent": -2.7, "magnetic_order": "antiferromagnetic", "vCPU_hours": 2.9, "longest_run": "r²SCAN+rVV10 single point with band energies (30 atoms, 144 k-points, bands at 48 k-points, spin-polarised): 42 s on 16 vCPUs (AMD EPYC)"}], "functionals with a Hubbard U": [{"method": "PBE+U", "program": "dft", "values": {"volume": 12.15, "a": 5.387, "c": 14.5}, "minus_measured": {"volume": 0.42, "a": 0.058, "c": 0.185}, "volume_above_measured_percent": 3.5, "magnetic_order": "antiferromagnetic", "vCPU_hours": 1.9, "longest_run": "PBE+U single point (30 atoms, 36 k-points, spin-polarised, light settings): 33 s on 4 vCPUs (Intel Xeon)"}, {"method": "r²SCAN+U", "program": "dft", "values": {"volume": 11.7, "a": 5.321, "c": 14.316}, "minus_measured": {"volume": -0.03, "a": -0.008, "c": 0.001}, "volume_above_measured_percent": -0.3, "magnetic_order": "antiferromagnetic", "vCPU_hours": 3.0, "longest_run": "r²SCAN+U single point with band energies (30 atoms, 144 k-points, bands at 48 k-points, spin-polarised): 47 s on 16 vCPUs (AMD EPYC)"}], "hybrid functionals": [{"method": "B3LYP", "program": "dft", "values": {"volume": 11.95, "a": 5.345, "c": 14.485}, "minus_measured": {"volume": 0.22, "a": 0.016, "c": 0.17}, "volume_above_measured_percent": 1.8, "magnetic_order": "antiferromagnetic", "vCPU_hours": 19, "longest_run": "B3LYP relaxation (30 atoms, 36 k-points, spin-polarised, 7 steps): 12 min on 32 vCPUs (Intel Xeon)"}, {"method": "HSE06", "program": "dft", "values": {"volume": 11.64, "a": 5.308, "c": 14.313}, "minus_measured": {"volume": -0.09, "a": -0.021, "c": -0.002}, "volume_above_measured_percent": -0.8, "magnetic_order": "antiferromagnetic", "vCPU_hours": 12, "longest_run": "HSE06 relaxation (30 atoms, 36 k-points, spin-polarised, 6 steps): 4.6 min on 32 vCPUs (Intel Xeon)"}, {"method": "HSE06+D3", "program": "dft", "caution": "Some of these results are doubtful; see the notes after them.", "values": {"volume": 11.38, "a": 5.273, "c": 14.185}, "minus_measured": {"volume": -0.35, "a": -0.056, "c": -0.13}, "volume_above_measured_percent": -3.0, "magnetic_order": "antiferromagnetic", "vCPU_hours": 18, "longest_run": "HSE06+D3 relaxation (30 atoms, 36 k-points, spin-polarised, 15 steps): 5.3 min on 32 vCPUs (Intel Xeon)"}, {"method": "HSEsol", "program": "dft", "values": {"volume": 11.33, "a": 5.261, "c": 14.173}, "minus_measured": {"volume": -0.4, "a": -0.068, "c": -0.142}, "volume_above_measured_percent": -3.5, "magnetic_order": "antiferromagnetic", "vCPU_hours": 27, "longest_run": "HSEsol relaxation (30 atoms, 36 k-points, spin-polarised, 7 steps): 20 min on 32 vCPUs (Intel Xeon)"}, {"method": "PBE0", "program": "dft", "values": {"volume": 11.64, "a": 5.309, "c": 14.309}, "minus_measured": {"volume": -0.09, "a": -0.02, "c": -0.006}, "volume_above_measured_percent": -0.8, "magnetic_order": "antiferromagnetic", "vCPU_hours": 13, "longest_run": "PBE0 relaxation (30 atoms, 36 k-points, spin-polarised, 6 steps): 5.2 min on 32 vCPUs (Intel Xeon)"}, {"method": "r²SCAN0", "program": "dft", "values": {"volume": 11.53, "a": 5.297, "c": 14.237}, "minus_measured": {"volume": -0.2, "a": -0.032, "c": -0.078}, "volume_above_measured_percent": -1.8, "magnetic_order": "antiferromagnetic", "vCPU_hours": 12, "longest_run": "r²SCAN0 single point (30 atoms, 36 k-points, spin-polarised): 4.5 min on 32 vCPUs (Intel Xeon)"}, {"method": "r²SCANh", "program": "dft", "values": {"volume": 11.54, "a": 5.294, "c": 14.266}, "minus_measured": {"volume": -0.19, "a": -0.035, "c": -0.049}, "volume_above_measured_percent": -1.6, "magnetic_order": "antiferromagnetic", "vCPU_hours": 10, "longest_run": "r²SCANh single point (30 atoms, 36 k-points, spin-polarised): 3.4 min on 32 vCPUs (Intel Xeon)"}]}, "notes_on_the_results": {"notes_on_several_methods": [{"methods": ["PBE+D3", "revPBE+D3", "r²SCAN+D3", "HSE06+D3"], "note": "D3's coefficients change steeply with this crystal's size, which may have given it a false cell, energy, modulus or magnetic order."}]}}